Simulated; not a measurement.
{"formula": "LiAlO2", "space_group": "P4_12_12", "property": "cell", "units": {"volume": "Å³ per atom", "a": "Å", "c": "Å"}, "notes": ["The measured volume is a single paper's, mostly at room temperature, and other papers' can differ from it by 1 or 2%.", "A calculated cell leaves out zero-point and thermal expansion, unless its method names them.", "The starting structure is a measured one from the Crystallography Open Database, with 16 atoms in the primitive cell.", "A method without structure_from relaxed the crystal itself. Its time sums all of its runs on this crystal, with any search of magnetic orders. A method with structure_from starts from that ground state, whose runs its time leaves out, and so does one with relaxed_again_from, which then relaxes the crystal by its own method. Runs on elements and free atoms, which many crystals share, are mostly left out too. Machines differ, so like runs' times can differ severalfold. K-points are counted before symmetry."], "measured": [{"quantity": "volume", "value": 10.43, "conditions": "at 345 K", "source": "Wiedemann et al., Chemistry of Materials, 2016; COD 4002659"}, {"quantity": "a", "value": 5.159, "conditions": "at 345 K", "source": "Wiedemann et al., Chemistry of Materials, 2016; COD 4002659"}, {"quantity": "c", "value": 6.27, "conditions": "at 345 K", "source": "Wiedemann et al., Chemistry of Materials, 2016; COD 4002659"}], "calculated": {"the local density approximation": [{"method": "LDA", "program": "our DFT code", "values": {"volume": 10.04, "a": 5.102, "c": 6.168}, "minus_measured": {"volume": -0.39, "a": -0.057, "c": -0.102}, "volume_above_measured_percent": -3.8, "vCPU_hours": 0.078, "longest_run": "Our DFT code, LDA single point with band energies (16 atoms, 64 k-points, bands at 58 k-points): 23 s on 4 vCPUs (Intel Xeon)"}], "GGAs": [{"method": "AM05", "program": "VASP 6.6.1", "values": {"volume": 10.58, "a": 5.193, "c": 6.279}, "minus_measured": {"volume": 0.15, "a": 0.034, "c": 0.009}, "volume_above_measured_percent": 1.5}, {"method": "BLYP", "program": "our DFT code", "values": {"volume": 10.9, "a": 5.259, "c": 6.306}, "minus_measured": {"volume": 0.47, "a": 0.1, "c": 0.036}, "volume_above_measured_percent": 4.5, "vCPU_hours": 0.083, "longest_run": "Our DFT code, BLYP single point with band energies (16 atoms, 54 k-points, bands at 42 k-points): 21 s on 4 vCPUs (Intel Xeon)"}, {"method": "PBE", "program": "our DFT code", "values": {"volume": 10.74, "a": 5.223, "c": 6.296}, "minus_measured": {"volume": 0.31, "a": 0.064, "c": 0.026}, "volume_above_measured_percent": 2.9, "vCPU_hours": 0.082, "longest_run": "Our DFT code, PBE single point with band energies (16 atoms, 54 k-points, bands at 42 k-points): 21 s on 4 vCPUs (Intel Xeon)"}, {"method": "PBEsol", "program": "our DFT code", "values": {"volume": 10.46, "a": 5.171, "c": 6.258}, "minus_measured": {"volume": 0.03, "a": 0.012, "c": -0.012}, "volume_above_measured_percent": 0.3, "vCPU_hours": 0.078, "longest_run": "Our DFT code, PBEsol single point with band energies (16 atoms, 64 k-points, bands at 58 k-points): 22 s on 4 vCPUs (Intel Xeon)"}, {"method": "revPBE", "program": "our DFT code", "values": {"volume": 11.03, "a": 5.27, "c": 6.355}, "minus_measured": {"volume": 0.6, "a": 0.111, "c": 0.085}, "volume_above_measured_percent": 5.8, "vCPU_hours": 0.082, "longest_run": "Our DFT code, revPBE single point with band energies (16 atoms, 54 k-points, bands at 42 k-points): 21 s on 4 vCPUs (Intel Xeon)"}, {"method": "RPBE", "program": "our DFT code", "values": {"volume": 11.1, "a": 5.283, "c": 6.364}, "minus_measured": {"volume": 0.67, "a": 0.124, "c": 0.094}, "volume_above_measured_percent": 6.4, "vCPU_hours": 0.081, "longest_run": "Our DFT code, RPBE single point with band energies (16 atoms, 54 k-points, bands at 42 k-points): 20 s on 4 vCPUs (Intel Xeon)"}], "GGAs with dispersion forces": [{"method": "BEEF-vdW", "program": "VASP 6.6.1", "values": {"volume": 10.79, "a": 5.235, "c": 6.299}, "minus_measured": {"volume": 0.36, "a": 0.076, "c": 0.029}, "volume_above_measured_percent": 3.4}, {"method": "optB86b-vdW", "program": "VASP 6.6.1", "values": {"volume": 10.56, "a": 5.186, "c": 6.282}, "minus_measured": {"volume": 0.13, "a": 0.027, "c": 0.012}, "volume_above_measured_percent": 1.2}, {"method": "optB88-vdW", "program": "VASP 6.6.1", "values": {"volume": 10.57, "a": 5.192, "c": 6.275}, "minus_measured": {"volume": 0.14, "a": 0.033, "c": 0.005}, "volume_above_measured_percent": 1.3}, {"method": "PBE+D3", "program": "our DFT code", "values": {"volume": 10.4, "a": 5.161, "c": 6.248}, "minus_measured": {"volume": -0.03, "a": 0.002, "c": -0.022}, "volume_above_measured_percent": -0.3, "vCPU_hours": 0.072, "longest_run": "Our DFT code, PBE+D3 single point with band energies (16 atoms, 64 k-points, bands at 58 k-points): 22 s on 4 vCPUs (Intel Xeon)"}, {"method": "rev-vdW-DF2", "program": "VASP 6.6.1", "values": {"volume": 10.58, "a": 5.192, "c": 6.278}, "minus_measured": {"volume": 0.15, "a": 0.033, "c": 0.008}, "volume_above_measured_percent": 1.4}, {"method": "revPBE+D3", "program": "our DFT code", "values": {"volume": 10.35, "a": 5.143, "c": 6.259}, "minus_measured": {"volume": -0.08, "a": -0.016, "c": -0.011}, "volume_above_measured_percent": -0.8, "vCPU_hours": 0.078, "longest_run": "Our DFT code, revPBE+D3 single point with band energies (16 atoms, 64 k-points, bands at 58 k-points): 22 s on 4 vCPUs (Intel Xeon)"}, {"method": "rVV10", "program": "VASP 6.6.1", "values": {"volume": 10.68, "a": 5.213, "c": 6.288}, "minus_measured": {"volume": 0.25, "a": 0.054, "c": 0.018}, "volume_above_measured_percent": 2.4}, {"method": "vdW-DF-cx", "program": "VASP 6.6.1", "values": {"volume": 10.61, "a": 5.189, "c": 6.306}, "minus_measured": {"volume": 0.18, "a": 0.03, "c": 0.036}, "volume_above_measured_percent": 1.7}, {"method": "vdW-DF2", "program": "VASP 6.6.1", "values": {"volume": 10.93, "a": 5.263, "c": 6.314}, "minus_measured": {"volume": 0.5, "a": 0.104, "c": 0.044}, "volume_above_measured_percent": 4.8}, {"method": "vdW-DF3-opt2", "program": "VASP 6.6.1", "values": {"volume": 10.51, "a": 5.181, "c": 6.265}, "minus_measured": {"volume": 0.08, "a": 0.022, "c": -0.005}, "volume_above_measured_percent": 0.8}], "meta-GGAs": [{"method": "LAK", "program": "VASP 6.6.1", "values": {"volume": 10.48, "a": 5.183, "c": 6.244}, "minus_measured": {"volume": 0.05, "a": 0.024, "c": -0.026}, "volume_above_measured_percent": 0.5}, {"method": "MS2", "program": "VASP 6.6.1", "values": {"volume": 10.34, "a": 5.153, "c": 6.232}, "minus_measured": {"volume": -0.09, "a": -0.006, "c": -0.038}, "volume_above_measured_percent": -0.8}, {"method": "r²SCAN", "program": "our DFT code", "values": {"volume": 10.39, "a": 5.161, "c": 6.244}, "minus_measured": {"volume": -0.04, "a": 0.002, "c": -0.026}, "volume_above_measured_percent": -0.4, "vCPU_hours": 0.092, "longest_run": "Our DFT code, r²SCAN single point with band energies (16 atoms, 64 k-points, bands at 58 k-points): 26 s on 4 vCPUs (Intel Xeon)"}, {"method": "r²SCAN", "program": "VASP 6.6.1", "values": {"volume": 10.4, "a": 5.161, "c": 6.248}, "minus_measured": {"volume": -0.03, "a": 0.002, "c": -0.022}, "volume_above_measured_percent": -0.3}, {"method": "r²SCAN+D3", "program": "our DFT code", "values": {"volume": 10.24, "a": 5.134, "c": 6.219}, "minus_measured": {"volume": -0.19, "a": -0.025, "c": -0.051}, "volume_above_measured_percent": -1.8, "vCPU_hours": 0.1, "longest_run": "Our DFT code, r²SCAN+D3 single point with band energies (16 atoms, 64 k-points, bands at 58 k-points): 29 s on 4 vCPUs (Intel Xeon)"}, {"method": "r²SCAN+D4", "program": "our DFT code", "values": {"volume": 10.3, "a": 5.143, "c": 6.227}, "minus_measured": {"volume": -0.13, "a": -0.016, "c": -0.043}, "volume_above_measured_percent": -1.3, "vCPU_hours": 0.097, "longest_run": "Our DFT code, r²SCAN+D4 single point with band energies (16 atoms, 64 k-points, bands at 58 k-points): 27 s on 4 vCPUs (Intel Xeon)"}, {"method": "r²SCAN+rVV10", "program": "our DFT code", "values": {"volume": 10.31, "a": 5.144, "c": 6.232}, "minus_measured": {"volume": -0.12, "a": -0.015, "c": -0.038}, "volume_above_measured_percent": -1.2, "vCPU_hours": 0.099, "longest_run": "Our DFT code, r²SCAN+rVV10 relaxation (16 atoms, 64 k-points, 6 steps): 18 s on 4 vCPUs (Intel Xeon)"}, {"method": "SCAN", "program": "VASP 6.6.1", "values": {"volume": 10.34, "a": 5.152, "c": 6.232}, "minus_measured": {"volume": -0.09, "a": -0.007, "c": -0.038}, "volume_above_measured_percent": -0.9}], "hybrid functionals": [{"method": "B3LYP", "program": "our DFT code", "values": {"volume": 10.56, "a": 5.201, "c": 6.243}, "minus_measured": {"volume": 0.13, "a": 0.042, "c": -0.027}, "volume_above_measured_percent": 1.2, "vCPU_hours": 0.37, "longest_run": "Our DFT code, r²SCAN single point with band energies (16 atoms, 54 k-points, bands at 58 k-points): 29 s on 4 vCPUs (Intel Xeon)"}, {"method": "HSE06", "program": "our DFT code", "values": {"volume": 10.41, "a": 5.169, "c": 6.233}, "minus_measured": {"volume": -0.02, "a": 0.01, "c": -0.037}, "volume_above_measured_percent": -0.2, "vCPU_hours": 0.21, "longest_run": "Our DFT code, r²SCAN single point (16 atoms, 64 k-points, spin-polarised): 19 s on 4 vCPUs (Intel Xeon)"}, {"method": "HSE06+D3", "program": "our DFT code", "values": {"volume": 10.05, "a": 5.101, "c": 6.181}, "minus_measured": {"volume": -0.38, "a": -0.058, "c": -0.089}, "volume_above_measured_percent": -3.6, "vCPU_hours": 0.23, "longest_run": "Our DFT code, r²SCAN+rVV10 relaxation (16 atoms, 64 k-points, 6 steps): 18 s on 4 vCPUs (Intel Xeon)"}, {"method": "HSEsol", "program": "our DFT code", "values": {"volume": 10.21, "a": 5.131, "c": 6.205}, "minus_measured": {"volume": -0.22, "a": -0.028, "c": -0.065}, "volume_above_measured_percent": -2.1, "vCPU_hours": 0.49, "longest_run": "Our DFT code, HSEsol relaxation (16 atoms, 3×3×3 k-mesh, 4 steps): 80 s on 16 vCPUs (Intel Xeon)"}, {"method": "PBE0", "program": "our DFT code", "values": {"volume": 10.4, "a": 5.168, "c": 6.234}, "minus_measured": {"volume": -0.03, "a": 0.009, "c": -0.036}, "volume_above_measured_percent": -0.3, "vCPU_hours": 0.37, "longest_run": "Our DFT code, r²SCAN single point with band energies (16 atoms, 64 k-points, bands at 58 k-points): 31 s on 4 vCPUs (Intel Xeon)"}, {"method": "r²SCAN0", "program": "our DFT code", "values": {"volume": 10.21, "a": 5.131, "c": 6.204}, "minus_measured": {"volume": -0.22, "a": -0.028, "c": -0.066}, "volume_above_measured_percent": -2.1, "vCPU_hours": 0.3, "longest_run": "Our DFT code, r²SCAN0 relaxation (16 atoms, 3×3×3 k-mesh, 6 steps): 37 s on 16 vCPUs (Intel Xeon)"}, {"method": "r²SCANh", "program": "our DFT code", "values": {"volume": 10.31, "a": 5.147, "c": 6.226}, "minus_measured": {"volume": -0.12, "a": -0.012, "c": -0.044}, "volume_above_measured_percent": -1.2, "vCPU_hours": 0.33, "longest_run": "Our DFT code, r²SCANh relaxation (16 atoms, 3×3×3 k-mesh, 5 steps): 43 s on 16 vCPUs (Intel Xeon)"}]}, "without_a_value": [{"methods": ["revTPSS in VASP"], "why": "Our set-up doesn't run it."}, {"methods": ["OFR2 in VASP"], "why": "Our set-up doesn't run it."}]}